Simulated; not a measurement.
{"formula": "PdH", "space_group": "Fm-3m", "property": "cell", "units": {"volume": "Å³ per atom", "a": "Å"}, "notes": ["The measured volume is a single paper's, mostly at room temperature, and other papers' can differ from it by 1 or 2%.", "A calculated cell leaves out zero-point and thermal expansion, unless its method names them.", "The starting structure is a measured one from the Crystallography Open Database, with 2 atoms in the primitive cell.", "A method without structure_from relaxed the crystal itself. Its time sums all of its runs on this crystal, with any search of magnetic orders. A method with structure_from starts from that ground state, whose runs its time leaves out, and so does one with relaxed_again_from, which then relaxes the crystal by its own method. Runs on elements and free atoms, which many crystals share, are mostly left out too. Machines differ, so like runs' times can differ severalfold. K-points are counted before symmetry."], "measured": [{"quantity": "volume", "value": 8.52, "conditions": "at an unlisted temperature", "source": "Schirber and Morosin, Physical Review B 12, 117, 1975; COD 1539199"}, {"quantity": "a", "value": 4.085, "conditions": "at an unlisted temperature", "source": "Schirber and Morosin, Physical Review B 12, 117, 1975; COD 1539199"}], "calculated": {"the local density approximation": [{"method": "LDA", "program": "our DFT code", "values": {"volume": 8.24, "a": 4.04}, "minus_measured": {"volume": -0.28, "a": -0.045}, "volume_above_measured_percent": -3.3, "vCPU_hours": 0.033, "longest_run": "Our DFT code, LDA single point (2 atoms, 8×8×8 k-mesh, spin-polarised): 6 s on 4 vCPUs (Intel Xeon)"}], "GGAs": [{"method": "AM05", "program": "VASP 6.6.1", "values": {"volume": 8.4, "a": 4.065}, "minus_measured": {"volume": -0.12, "a": -0.02}, "volume_above_measured_percent": -1.4}, {"method": "BLYP", "program": "our DFT code", "values": {"volume": 9.36, "a": 4.216}, "minus_measured": {"volume": 0.84, "a": 0.131}, "volume_above_measured_percent": 9.9, "vCPU_hours": 0.042, "longest_run": "Our DFT code, BLYP relaxation (2 atoms, 17×17×17 k-mesh, 5 steps): 9 s on 4 vCPUs (Intel Xeon)"}, {"method": "PBE", "program": "our DFT code", "values": {"volume": 8.82, "a": 4.132}, "minus_measured": {"volume": 0.3, "a": 0.047}, "volume_above_measured_percent": 3.5, "vCPU_hours": 0.038, "longest_run": "Our DFT code, PBE relaxation (2 atoms, 23×23×23 k-mesh, 4 steps): 11 s on 4 vCPUs (Intel Xeon)"}, {"method": "PBEsol", "program": "our DFT code", "values": {"volume": 8.44, "a": 4.072}, "minus_measured": {"volume": -0.08, "a": -0.013}, "volume_above_measured_percent": -1.0, "vCPU_hours": 0.038, "longest_run": "Our DFT code, PBEsol single point (2 atoms, 8×8×8 k-mesh, spin-polarised): 7 s on 4 vCPUs (Intel Xeon)"}, {"method": "revPBE", "program": "our DFT code", "values": {"volume": 8.96, "a": 4.155}, "minus_measured": {"volume": 0.44, "a": 0.07}, "volume_above_measured_percent": 5.2, "vCPU_hours": 0.049, "longest_run": "Our DFT code, revPBE relaxation (2 atoms, 17×17×17 k-mesh, 5 steps): 11 s on 4 vCPUs (Intel Xeon)"}, {"method": "RPBE", "program": "our DFT code", "values": {"volume": 9.02, "a": 4.164}, "minus_measured": {"volume": 0.5, "a": 0.079}, "volume_above_measured_percent": 5.9, "vCPU_hours": 0.044, "longest_run": "Our DFT code, RPBE relaxation (2 atoms, 11,664 k-points, 5 steps): 11 s on 4 vCPUs (Intel Xeon)"}], "GGAs with dispersion forces": [{"method": "BEEF-vdW", "program": "VASP 6.6.1", "values": {"volume": 9.01, "a": 4.162}, "minus_measured": {"volume": 0.49, "a": 0.077}, "volume_above_measured_percent": 5.7}, {"method": "optB86b-vdW", "program": "VASP 6.6.1", "values": {"volume": 8.65, "a": 4.105}, "minus_measured": {"volume": 0.13, "a": 0.02}, "volume_above_measured_percent": 1.5}, {"method": "optB88-vdW", "program": "VASP 6.6.1", "values": {"volume": 8.85, "a": 4.137}, "minus_measured": {"volume": 0.33, "a": 0.052}, "volume_above_measured_percent": 3.9}, {"method": "PBE+D3", "program": "our DFT code", "values": {"volume": 8.48, "a": 4.078}, "minus_measured": {"volume": -0.04, "a": -0.007}, "volume_above_measured_percent": -0.5, "vCPU_hours": 0.047, "longest_run": "Our DFT code, PBE+D3 relaxation (2 atoms, 17×17×17 k-mesh, 5 steps): 11 s on 4 vCPUs (Intel Xeon)"}, {"method": "rev-vdW-DF2", "program": "VASP 6.6.1", "values": {"volume": 8.67, "a": 4.109}, "minus_measured": {"volume": 0.15, "a": 0.024}, "volume_above_measured_percent": 1.8}, {"method": "revPBE+D3", "program": "our DFT code", "values": {"volume": 8.29, "a": 4.048}, "minus_measured": {"volume": -0.23, "a": -0.037}, "volume_above_measured_percent": -2.7, "vCPU_hours": 0.031, "longest_run": "Our DFT code, revPBE+D3 single point (2 atoms, 8×8×8 k-mesh, spin-polarised): 6 s on 4 vCPUs (Intel Xeon)"}, {"method": "rVV10", "program": "VASP 6.6.1", "values": {"volume": 9.06, "a": 4.169}, "minus_measured": {"volume": 0.54, "a": 0.084}, "volume_above_measured_percent": 6.3}, {"method": "vdW-DF-cx", "program": "VASP 6.6.1", "values": {"volume": 8.51, "a": 4.084}, "minus_measured": {"volume": -0.01, "a": -0.001}, "volume_above_measured_percent": -0.1}, {"method": "vdW-DF2", "program": "VASP 6.6.1", "values": {"volume": 9.77, "a": 4.276}, "minus_measured": {"volume": 1.25, "a": 0.191}, "volume_above_measured_percent": 14.7}, {"method": "vdW-DF3-opt2", "program": "VASP 6.6.1", "values": {"volume": 8.65, "a": 4.105}, "minus_measured": {"volume": 0.13, "a": 0.02}, "volume_above_measured_percent": 1.5}], "meta-GGAs": [{"method": "LAK", "program": "VASP 6.6.1", "values": {"volume": 9.18, "a": 4.188}, "minus_measured": {"volume": 0.66, "a": 0.103}, "volume_above_measured_percent": 7.7}, {"method": "MS2", "program": "VASP 6.6.1", "values": {"volume": 8.5, "a": 4.082}, "minus_measured": {"volume": -0.02, "a": -0.003}, "volume_above_measured_percent": -0.2}, {"method": "OFR2", "program": "VASP 6.6.1", "values": {"volume": 8.5, "a": 4.081}, "minus_measured": {"volume": -0.02, "a": -0.004}, "volume_above_measured_percent": -0.3}, {"method": "revTPSS", "program": "VASP 6.6.1", "values": {"volume": 8.5, "a": 4.081}, "minus_measured": {"volume": -0.02, "a": -0.004}, "volume_above_measured_percent": -0.3}, {"method": "r²SCAN", "program": "our DFT code", "values": {"volume": 8.62, "a": 4.101}, "minus_measured": {"volume": 0.1, "a": 0.016}, "volume_above_measured_percent": 1.2, "vCPU_hours": 0.057, "longest_run": "Our DFT code, r²SCAN relaxation (2 atoms, 17×17×17 k-mesh, spin-polarised, 5 steps): 14 s on 4 vCPUs (Intel Xeon)"}, {"method": "r²SCAN", "program": "VASP 6.6.1", "values": {"volume": 8.63, "a": 4.102}, "minus_measured": {"volume": 0.11, "a": 0.017}, "volume_above_measured_percent": 1.3}, {"method": "r²SCAN+D3", "program": "our DFT code", "values": {"volume": 8.47, "a": 4.077}, "minus_measured": {"volume": -0.05, "a": -0.008}, "volume_above_measured_percent": -0.6, "vCPU_hours": 0.054, "longest_run": "Our DFT code, r²SCAN+D3 relaxation (2 atoms, 17×17×17 k-mesh, spin-polarised, 5 steps): 14 s on 4 vCPUs (Intel Xeon)"}, {"method": "r²SCAN+D4", "program": "our DFT code", "values": {"volume": 8.42, "a": 4.069}, "minus_measured": {"volume": -0.1, "a": -0.016}, "volume_above_measured_percent": -1.2, "vCPU_hours": 0.044, "longest_run": "Our DFT code, r²SCAN+D4 single point with band energies (2 atoms, 14×14×14 k-mesh, bands at 376 k-points): 9 s on 4 vCPUs (Intel Xeon)"}, {"method": "r²SCAN+rVV10", "program": "our DFT code", "values": {"volume": 8.52, "a": 4.085}, "minus_measured": {"volume": 0.0, "a": 0.0}, "volume_above_measured_percent": 0.0, "vCPU_hours": 0.077, "longest_run": "Our DFT code, r²SCAN+rVV10 relaxation (2 atoms, 17×17×17 k-mesh, spin-polarised, 5 steps): 16 s on 4 vCPUs (Intel Xeon)"}, {"method": "SCAN", "program": "VASP 6.6.1", "values": {"volume": 8.53, "a": 4.087}, "minus_measured": {"volume": 0.01, "a": 0.002}, "volume_above_measured_percent": 0.1}], "hybrid functionals": [{"method": "B3LYP", "program": "our DFT code", "values": {"volume": 9.05, "a": 4.167}, "minus_measured": {"volume": 0.53, "a": 0.082}, "volume_above_measured_percent": 6.2, "vCPU_hours": 1.1, "longest_run": "Our DFT code, B3LYP relaxation (2 atoms, 14×14×14 k-mesh, 5 steps): 97 s on 16 vCPUs (AMD EPYC)"}, {"method": "HSE06", "program": "our DFT code", "values": {"volume": 8.56, "a": 4.091}, "minus_measured": {"volume": 0.04, "a": 0.006}, "volume_above_measured_percent": 0.4, "vCPU_hours": 1.1, "longest_run": "Our DFT code, HSE06 single point (2 atoms, 14×14×14 k-mesh, spin-polarised): 84 s on 16 vCPUs (AMD EPYC)"}, {"method": "HSE06+D3", "program": "our DFT code", "values": {"volume": 8.17, "a": 4.029}, "minus_measured": {"volume": -0.35, "a": -0.056}, "volume_above_measured_percent": -4.1, "vCPU_hours": 0.88, "longest_run": "Our DFT code, HSE06+D3 relaxation (2 atoms, 14×14×14 k-mesh, 5 steps): 76 s on 16 vCPUs (AMD EPYC)"}, {"method": "HSEsol", "program": "our DFT code", "values": {"volume": 8.32, "a": 4.053}, "minus_measured": {"volume": -0.2, "a": -0.032}, "volume_above_measured_percent": -2.3, "vCPU_hours": 0.92, "longest_run": "Our DFT code, HSEsol relaxation (2 atoms, 14×14×14 k-mesh, 5 steps): 63 s on 16 vCPUs (AMD EPYC)"}, {"method": "PBE0", "program": "our DFT code", "values": {"volume": 8.57, "a": 4.093}, "minus_measured": {"volume": 0.05, "a": 0.008}, "volume_above_measured_percent": 0.6, "vCPU_hours": 0.93, "longest_run": "Our DFT code, PBE0 relaxation (2 atoms, 14×14×14 k-mesh, 4 steps): 83 s on 16 vCPUs (Intel Xeon)"}, {"method": "r²SCAN0", "program": "our DFT code", "values": {"volume": 8.47, "a": 4.077}, "minus_measured": {"volume": -0.05, "a": -0.008}, "volume_above_measured_percent": -0.6, "vCPU_hours": 1.0, "longest_run": "Our DFT code, r²SCAN0 relaxation (2 atoms, 14×14×14 k-mesh, 5 steps): 80 s on 16 vCPUs (AMD EPYC)"}, {"method": "r²SCANh", "program": "our DFT code", "values": {"volume": 8.56, "a": 4.091}, "minus_measured": {"volume": 0.04, "a": 0.006}, "volume_above_measured_percent": 0.5, "vCPU_hours": 0.94, "longest_run": "Our DFT code, r²SCANh single point (2 atoms, 14×14×14 k-mesh, spin-polarised): 69 s on 16 vCPUs (Intel Xeon)"}]}, "without_a_value": [{"methods": ["AFQMC on the volume, on r²SCAN in our DFT code"], "why": "Our set-up doesn't run it: As it's set up here, AFQMC walks closed shells at one k-point, so it takes only an insulator without moments, and this crystal isn't one."}]}